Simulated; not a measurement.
{"formula": "NbCo2", "space_group": "Fd-3m", "property": "cell", "units": {"volume": "Å³ per atom", "a": "Å"}, "notes": ["The measured volume is a single paper's, mostly at room temperature, and other papers' can differ from it by 1 or 2%.", "A calculated cell leaves out zero-point and thermal expansion, unless its method names them.", "The starting structure is a measured one from the Crystallography Open Database, with 6 atoms in the primitive cell.", "Each ground state has the lowest of a few collinear magnetic orders, which needn't be the real crystal's.", "A method without structure_from relaxed the crystal itself. Its time sums all of its runs on this crystal, with any search of magnetic orders. A method with structure_from starts from that ground state, whose runs its time leaves out, and so does one with relaxed_again_from, which then relaxes the crystal by its own method. Runs on elements and free atoms, which many crystals share, are mostly left out too. Machines differ, so like runs' times can differ severalfold. K-points are counted before symmetry."], "measured": [{"quantity": "volume", "value": 12.95, "conditions": "at an unlisted temperature", "source": "Pargeter and Hume-Rothery, Journal of the Less-Common Metals 12, 366, 1967; COD 1525052"}, {"quantity": "a", "value": 6.774, "conditions": "at an unlisted temperature", "source": "Pargeter and Hume-Rothery, Journal of the Less-Common Metals 12, 366, 1967; COD 1525052"}], "calculated": {"learned potentials": [{"method": "MACE-MPA-0 (a learned potential that was trained on PBE), at its own relaxed structure and not DFT's", "program": "UPET 0.3.1; MACE 0.3.16; ASE 3.30", "calculation": "a look by learned potentials", "values": {"volume": 12.76}, "minus_measured": {"volume": -0.19}, "vCPU_hours": 0.41, "longest_run": "The learned potentials MACE-MPA-0, PET-MAD, PET-OMat and PET-OMATPES, relaxation in each (24 atoms): 39 s on 4 vCPUs (AMD EPYC)", "time_is_shared_with": ["PET-OMATPES", "PET-OMat"]}, {"method": "PET-OMat (a learned potential that was trained on PBE), at its own relaxed structure and not DFT's", "program": "UPET 0.3.1; MACE 0.3.16; ASE 3.30", "calculation": "a look by learned potentials", "values": {"volume": 12.65}, "minus_measured": {"volume": -0.3}, "vCPU_hours": 0.41, "longest_run": "The learned potentials MACE-MPA-0, PET-MAD, PET-OMat and PET-OMATPES, relaxation in each (24 atoms): 39 s on 4 vCPUs (AMD EPYC)", "time_is_shared_with": ["PET-OMATPES", "MACE-MPA-0"]}, {"method": "PET-OMATPES (a learned potential that was trained on r²SCAN), at its own relaxed structure and not DFT's", "program": "UPET 0.3.1; MACE 0.3.16; ASE 3.30", "calculation": "a look by learned potentials", "values": {"volume": 13.09}, "minus_measured": {"volume": 0.14}, "vCPU_hours": 0.41, "longest_run": "The learned potentials MACE-MPA-0, PET-MAD, PET-OMat and PET-OMATPES, relaxation in each (24 atoms): 39 s on 4 vCPUs (AMD EPYC)", "time_is_shared_with": ["PET-OMat", "MACE-MPA-0"]}], "the local density approximation": [{"method": "LDA", "program": "our DFT code", "values": {"volume": 11.92, "a": 6.589}, "minus_measured": {"volume": -1.03, "a": -0.185}, "volume_above_measured_percent": -8.0, "magnetic_order": "none", "vCPU_hours": 0.2, "longest_run": "Our DFT code, LDA single point (12 atoms, 256 k-points, spin-polarised, light settings): 53 s on 4 vCPUs (AMD EPYC)"}], "GGAs": [{"method": "AM05", "program": "VASP 6.6.1", "values": {"volume": 12.19, "a": 6.638}, "minus_measured": {"volume": -0.76, "a": -0.136}, "volume_above_measured_percent": -5.9, "magnetic_order": "none"}, {"method": "BLYP", "program": "our DFT code", "values": {"volume": 13.19, "a": 6.816}, "minus_measured": {"volume": 0.24, "a": 0.042}, "volume_above_measured_percent": 1.9, "magnetic_order": "ferromagnetic, undecided", "vCPU_hours": 0.25, "longest_run": "Our DFT code, BLYP single point (12 atoms, 216 k-points, spin-polarised, light settings): 44 s on 4 vCPUs (Intel Xeon)"}, {"method": "PBE", "program": "VASP 6.6.1", "values": {"volume": 12.7, "a": 6.73}, "minus_measured": {"volume": -0.25, "a": -0.044}, "volume_above_measured_percent": -1.9, "magnetic_order": "ferromagnetic, undecided"}, {"method": "PBE", "program": "our DFT code", "values": {"volume": 12.69, "a": 6.727}, "minus_measured": {"volume": -0.26, "a": -0.047}, "volume_above_measured_percent": -2.1, "magnetic_order": "none", "vCPU_hours": 0.26, "longest_run": "Our DFT code, PBE single point (12 atoms, 216 k-points, spin-polarised, light settings): 48 s on 4 vCPUs (AMD EPYC)"}, {"method": "PBEsol", "program": "our DFT code", "values": {"volume": 12.23, "a": 6.645}, "minus_measured": {"volume": -0.72, "a": -0.129}, "volume_above_measured_percent": -5.6, "magnetic_order": "none", "vCPU_hours": 0.12, "longest_run": "Our DFT code, PBEsol single point (12 atoms, 256 k-points, spin-polarised, light settings): 20 s on 4 vCPUs (AMD EPYC)"}, {"method": "PBEsol", "program": "VASP 6.6.1", "values": {"volume": 12.24, "a": 6.647}, "minus_measured": {"volume": -0.71, "a": -0.127}, "volume_above_measured_percent": -5.5, "magnetic_order": "none"}, {"method": "revPBE", "program": "our DFT code", "values": {"volume": 12.89, "a": 6.764}, "minus_measured": {"volume": -0.06, "a": -0.01}, "volume_above_measured_percent": -0.5, "magnetic_order": "ferromagnetic, undecided", "vCPU_hours": 0.34, "longest_run": "Our DFT code, revPBE single point (12 atoms, 256 k-points, spin-polarised, light settings): 59 s on 4 vCPUs (Intel Xeon)"}, {"method": "RPBE", "program": "our DFT code", "values": {"volume": 12.97, "a": 6.777}, "minus_measured": {"volume": 0.02, "a": 0.003}, "volume_above_measured_percent": 0.1, "magnetic_order": "ferromagnetic, undecided", "vCPU_hours": 0.59, "longest_run": "Our DFT code, RPBE single point (12 atoms, 216 k-points, spin-polarised, light settings): 69 s on 4 vCPUs (AMD EPYC)"}], "GGAs with dispersion forces": [{"method": "BEEF-vdW", "program": "VASP 6.6.1", "values": {"volume": 12.85, "a": 6.757}, "minus_measured": {"volume": -0.1, "a": -0.017}, "volume_above_measured_percent": -0.8, "magnetic_order": "ferromagnetic, undecided"}, {"method": "optB86b-vdW", "program": "VASP 6.6.1", "values": {"volume": 12.43, "a": 6.683}, "minus_measured": {"volume": -0.52, "a": -0.091}, "volume_above_measured_percent": -4.0, "magnetic_order": "none"}, {"method": "optB88-vdW", "program": "VASP 6.6.1", "values": {"volume": 12.63, "a": 6.717}, "minus_measured": {"volume": -0.32, "a": -0.057}, "volume_above_measured_percent": -2.5, "magnetic_order": "none"}, {"method": "PBE+D3", "program": "our DFT code", "values": {"volume": 12.31, "a": 6.66}, "minus_measured": {"volume": -0.64, "a": -0.114}, "volume_above_measured_percent": -5.0, "magnetic_order": "none", "vCPU_hours": 0.21, "longest_run": "Our DFT code, PBE+D3 single point (12 atoms, 256 k-points, spin-polarised, light settings): 55 s on 4 vCPUs (AMD EPYC)"}, {"method": "rev-vdW-DF2", "program": "VASP 6.6.1", "values": {"volume": 12.47, "a": 6.689}, "minus_measured": {"volume": -0.48, "a": -0.085}, "volume_above_measured_percent": -3.7, "magnetic_order": "none"}, {"method": "revPBE+D3", "program": "our DFT code", "values": {"volume": 12.14, "a": 6.63}, "minus_measured": {"volume": -0.81, "a": -0.144}, "volume_above_measured_percent": -6.2, "magnetic_order": "none", "vCPU_hours": 0.21, "longest_run": "Our DFT code, revPBE+D3 single point (12 atoms, 256 k-points, spin-polarised, light settings): 44 s on 4 vCPUs (AMD EPYC)"}, {"method": "rVV10", "program": "VASP 6.6.1", "values": {"volume": 12.93, "a": 6.77}, "minus_measured": {"volume": -0.02, "a": -0.004}, "volume_above_measured_percent": -0.2, "magnetic_order": "none"}, {"method": "vdW-DF-cx", "program": "VASP 6.6.1", "values": {"volume": 12.28, "a": 6.655}, "minus_measured": {"volume": -0.67, "a": -0.119}, "volume_above_measured_percent": -5.2, "magnetic_order": "none"}, {"method": "vdW-DF2", "program": "VASP 6.6.1", "values": {"volume": 13.53, "a": 6.873}, "minus_measured": {"volume": 0.58, "a": 0.099}, "volume_above_measured_percent": 4.4, "magnetic_order": "ferromagnetic, undecided"}, {"method": "vdW-DF3-opt2", "program": "VASP 6.6.1", "values": {"volume": 12.43, "a": 6.681}, "minus_measured": {"volume": -0.52, "a": -0.093}, "volume_above_measured_percent": -4.0, "magnetic_order": "none"}], "meta-GGAs": [{"method": "LAK", "program": "VASP 6.6.1", "values": {"volume": 14.1, "a": 6.968}, "minus_measured": {"volume": 1.15, "a": 0.194}, "volume_above_measured_percent": 8.8, "magnetic_order": "ferromagnetic"}, {"method": "MS2", "program": "VASP 6.6.1", "notes": ["In our tests on magnetic metals, MS2's runs in VASP on one structure settled in states up to 0.17 eV per atom apart."], "values": {"volume": 12.86}, "minus_measured": {"volume": -0.09}, "volume_above_measured_percent": -0.7, "magnetic_order": "antiferromagnetic"}, {"method": "revTPSS", "program": "VASP 6.6.1", "values": {"volume": 12.28, "a": 6.655}, "minus_measured": {"volume": -0.67, "a": -0.119}, "volume_above_measured_percent": -5.2, "magnetic_order": "ferromagnetic, undecided"}, {"method": "r²SCAN", "program": "our DFT code", "values": {"volume": 12.97, "a": 6.778}, "minus_measured": {"volume": 0.02, "a": 0.004}, "volume_above_measured_percent": 0.2, "magnetic_order": "ferromagnetic", "vCPU_hours": 0.35, "longest_run": "Our DFT code, r²SCAN relaxation (12 atoms, 256 k-points, spin-polarised, 7 steps): 75 s on 4 vCPUs (Intel Xeon Platinum 8375C)"}, {"method": "r²SCAN", "program": "VASP 6.6.1", "values": {"volume": 12.98, "a": 6.778}, "minus_measured": {"volume": 0.03, "a": 0.004}, "volume_above_measured_percent": 0.2, "magnetic_order": "ferromagnetic"}, {"method": "r²SCAN+D3", "program": "our DFT code", "values": {"volume": 12.79, "a": 6.745}, "minus_measured": {"volume": -0.16, "a": -0.029}, "volume_above_measured_percent": -1.3, "magnetic_order": "ferromagnetic", "vCPU_hours": 0.46, "longest_run": "Our DFT code, r²SCAN+D3 relaxation (6 atoms, 8×8×8 k-mesh, spin-polarised, 5 steps): 28 s on 4 vCPUs (AMD EPYC)"}, {"method": "r²SCAN+D4", "program": "our DFT code", "values": {"volume": 12.89, "a": 6.763}, "minus_measured": {"volume": -0.06, "a": -0.011}, "volume_above_measured_percent": -0.5, "magnetic_order": "ferromagnetic", "vCPU_hours": 0.5, "longest_run": "Our DFT code, r²SCAN+D4 single point (12 atoms, 256 k-points, spin-polarised, light settings): 69 s on 4 vCPUs (AMD EPYC)"}, {"method": "r²SCAN+rVV10", "program": "our DFT code", "values": {"volume": 12.86, "a": 6.758}, "minus_measured": {"volume": -0.09, "a": -0.016}, "volume_above_measured_percent": -0.7, "magnetic_order": "ferromagnetic", "vCPU_hours": 0.48, "longest_run": "Our DFT code, r²SCAN+rVV10 relaxation (6 atoms, 8×8×8 k-mesh, spin-polarised, 5 steps): 28 s on 4 vCPUs (AMD EPYC)"}], "hybrid functionals": [{"method": "B3LYP", "program": "our DFT code", "values": {"volume": 14.02}, "minus_measured": {"volume": 1.07}, "volume_above_measured_percent": 8.2, "magnetic_order": "antiferromagnetic, undecided", "vCPU_hours": 14, "longest_run": "Our DFT code, B3LYP relaxation (6 atoms, 6×6×6 k-mesh, spin-polarised, 8 steps): 20 min on 16 vCPUs (Intel Xeon)"}, {"method": "HSE06", "program": "our DFT code", "values": {"volume": 13.73}, "minus_measured": {"volume": 0.78}, "volume_above_measured_percent": 6.0, "magnetic_order": "antiferromagnetic", "vCPU_hours": 5.8, "longest_run": "Our DFT code, HSE06 relaxation (6 atoms, 6×6×6 k-mesh, spin-polarised, 5 steps): 7.4 min on 16 vCPUs (AMD EPYC)"}, {"method": "HSE06+D3", "program": "our DFT code", "values": {"volume": 13.07}, "minus_measured": {"volume": 0.12}, "volume_above_measured_percent": 0.9, "magnetic_order": "ferromagnetic", "vCPU_hours": 6.4, "longest_run": "Our DFT code, HSE06+D3 single point (6 atoms, 6×6×6 k-mesh, spin-polarised): 11 min on 16 vCPUs (AMD EPYC)"}, {"method": "HSEsol", "program": "our DFT code", "values": {"volume": 13.21}, "minus_measured": {"volume": 0.26}, "volume_above_measured_percent": 2.0, "magnetic_order": "antiferromagnetic, undecided", "vCPU_hours": 9.2, "longest_run": "Our DFT code, HSEsol relaxation (6 atoms, 6×6×6 k-mesh, spin-polarised, 5 steps): 16 min on 16 vCPUs (Intel Xeon)"}, {"method": "PBE0", "program": "our DFT code", "values": {"volume": 13.73}, "minus_measured": {"volume": 0.78}, "volume_above_measured_percent": 6.0, "magnetic_order": "antiferromagnetic", "vCPU_hours": 11, "longest_run": "Our DFT code, PBE0 single point (6 atoms, 6×6×6 k-mesh, spin-polarised): 9.4 min on 16 vCPUs (Intel Xeon)"}, {"method": "r²SCAN0", "program": "our DFT code", "values": {"volume": 13.93}, "minus_measured": {"volume": 0.98}, "volume_above_measured_percent": 7.6, "magnetic_order": "antiferromagnetic", "vCPU_hours": 10, "longest_run": "Our DFT code, r²SCAN0 relaxation (6 atoms, 6×6×6 k-mesh, spin-polarised, 8 steps): 10 min on 16 vCPUs (AMD EPYC)"}, {"method": "r²SCANh", "program": "our DFT code", "values": {"volume": 13.07, "a": 6.794}, "minus_measured": {"volume": 0.12, "a": 0.02}, "volume_above_measured_percent": 0.9, "magnetic_order": "ferromagnetic, undecided", "vCPU_hours": 4.8, "longest_run": "Our DFT code, r²SCANh relaxation (6 atoms, 6×6×6 k-mesh, spin-polarised, 5 steps): 5.3 min on 16 vCPUs (AMD EPYC)"}]}, "without_a_value": [{"methods": ["r²SCAN in ABINIT", "r²SCAN-L in VASP", "OFR2 in VASP"], "why": "It gave no result. The electrons did not reach self-consistency."}, {"methods": ["PBE+U in our DFT code"], "why": "Our set-up doesn't run it: PBE+U's Hubbard U and elements' energies were fitted to oxides, and don't hold in an alloy."}, {"methods": ["SCAN in VASP"], "why": "Our set-up doesn't run it."}], "notes_on_the_results": {"notes_on_several_methods": [{"methods": ["MS2", "B3LYP", "HSE06", "HSE06+D3", "HSEsol", "PBE0", "r²SCAN0"], "note": "Its relaxed structure has space group I4_1/amd."}]}}